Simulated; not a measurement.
{"formula": "BiMnO3", "space_group": "C2/c", "property": "permittivity and refractive index", "units": {}, "notes": ["A static permittivity can change greatly with temperature where a phonon is soft.", "The starting structure is a calculated one from the Materials Project, with 20 atoms in the primitive cell.", "The ground states with a U are in r²SCAN+U (U = 1.7 eV on Mn) and PBE+U (U = 3.9 eV on Mn).", "Each ground state has the lowest of a few collinear magnetic orders, which needn't be the real crystal's.", "A method without structure_from relaxed the crystal itself. Its time sums all of its runs on this crystal, with any search of magnetic orders. A method with structure_from starts from that ground state, whose runs its time leaves out, and so does one with relaxed_again_from, which then relaxes the crystal by its own method. Runs on elements and free atoms, which many crystals share, are mostly left out too. Machines differ, so like runs' times can differ severalfold. K-points are counted before symmetry."], "measured": [{"quantity": "static permittivity", "value": 30, "conditions": "roughly, below 100 K, by dielectric spectroscopy, on a polycrystal", "source": "Goian et al., arXiv:1209.2321, 2012"}], "calculated": {"GGAs": [{"method": "BLYP", "program": "dft", "structure_from": "BLYP", "calculation": "the dielectric response", "magnetic_order_of_its_ground_state": "antiferromagnetic", "caution": "Some of these results are doubtful; see the notes after them.", "values": {"static permittivity": 48.6}, "details": {"static permittivity": "a mean over directions, with 59.7 along a, 34.2 across it in the plane of a and b, and 51.8 normal to that of the calculated C2/c cell"}, "minus_measured": {"static permittivity": 18.6}, "vCPU_hours": 114, "longest_run": "BLYP DFPT Γ-point phonons, permittivity and Born charges with their ground state (40 atoms, 48 k-points, 192-point k-mesh for the field's response in a reduced basis, spin-polarised): 3.6 h on 32 vCPUs (AMD EPYC)", "notes_on_the_results": {"notes": ["In BLYP, whose gaps are usually too narrow, the least direct gap is only 0.94 eV, and spin–orbit coupling is left out, so the index and the figures that follow from it may be far off."]}}], "functionals with a Hubbard U": [{"method": "PBE+U", "program": "dft", "structure_from": "PBE+U", "calculation": "the dielectric response", "magnetic_order_of_its_ground_state": "ferromagnetic", "values": {"static permittivity": 42.3}, "details": {"static permittivity": "a mean over directions, with 50.4 along a, 33.8 across it in the plane of a and b, and 42.7 normal to that of the calculated C2/c cell"}, "minus_measured": {"static permittivity": 12.3}, "vCPU_hours": 93, "longest_run": "PBE+U DFPT Γ-point phonons with their ground state (20 atoms, 605 k-points, spin-polarised): 2.3 h on 32 vCPUs (AMD EPYC)", "notes_on_the_results": {"notes": ["In PBE+U, whose gaps are usually too narrow, the least direct gap is only 0.52 eV, and spin–orbit coupling is left out, so the index and the figures that follow from it may be far off."]}}, {"method": "r²SCAN+U, with PBEsol+U's ε∞", "program": "dft", "structure_from": "r²SCAN+U", "calculation": "the dielectric response", "magnetic_order_of_its_ground_state": "ferromagnetic", "values": {"static permittivity": 41.5}, "details": {"static permittivity": "a mean over directions, with 50.9 along a, 32.2 across it in the plane of a and b, and 41.4 normal to that of the calculated C2/c cell"}, "minus_measured": {"static permittivity": 11.5}, "vCPU_hours": 131, "longest_run": "r²SCAN+U finite-difference Γ-point phonons with their ground state (20 atoms, 160 k-points, spin-polarised): 43 min on 16 vCPUs (Intel Xeon)"}]}, "without_a_value": [{"methods": ["the dielectric response, on HSE06", "the dielectric response, on HSEsol", "the dielectric response, on PBE0", "the dielectric response, on B3LYP"], "why": "It ran, and gave no value of this that we count. Its report says: This tool's values are printed only as calculated, and are too unsure to count as results. The response to a field didn't converge with the k-points of our usual mesh, and a run on a finer one gave no result."}, {"methods": ["the dielectric response, on HSE06+D3"], "why": "It ran, and gave no value of this that we count. Its report says: This tool's values are printed only as calculated, and are too unsure to count as results. The response to a field didn't converge with the k-points of our usual mesh, and a run on a finer one gave no result. "}, {"methods": ["the dielectric response, on r²SCANh"], "why": "It ran, and gave no value of this that we count. Its report says: This tool's values are printed only as calculated, and are too unsure to count as results. In PBEsol+U the least direct gap is only 0.30 eV, which is under the limit that we set for relying on the response to a field."}, {"methods": ["the dielectric response, on r²SCAN0"], "why": "It ran, and gave no value of this that we count. Its report says: A magnet's response isn't set up here in r²SCAN0."}, {"methods": ["the dielectric response, on LDA"], "why": "It ran, and gave no value of this that we count. Its report says: This tool's values are printed only as calculated, and are too unsure to count as results. In LDA the least direct gap is only 0.20 eV, which is under the limit that we set for relying on the response to a field."}, {"methods": ["the dielectric response, on PBEsol"], "why": "Our set-up doesn't run it: A permittivity needs an insulator, and this crystal has no gap, or almost none. That goes by its ground state in PBEsol, and not by the real crystal."}, {"methods": ["the dielectric response, on RPBE"], "why": "Our set-up doesn't run it: A permittivity needs an insulator, and this crystal has no gap, or almost none. That goes by its ground state in RPBE, and not by the real crystal."}, {"methods": ["the dielectric response, on revPBE"], "why": "Our set-up doesn't run it: A permittivity needs an insulator, and this crystal has no gap, or almost none. That goes by its ground state in revPBE, and not by the real crystal."}, {"methods": ["the dielectric response, on revPBE+D3"], "why": "Our set-up doesn't run it: A permittivity needs an insulator, and this crystal has no gap, or almost none. That goes by its ground state in revPBE+D3, and not by the real crystal."}, {"methods": ["the dielectric response, on r²SCAN"], "why": "Our set-up doesn't run it: A permittivity needs an insulator, and this crystal has no gap, or almost none. That goes by its ground state in r²SCAN, and not by the real crystal."}, {"methods": ["the dielectric response, on r²SCAN+rVV10"], "why": "Our set-up doesn't run it: A permittivity needs an insulator, and this crystal has no gap, or almost none. That goes by its ground state in r²SCAN+rVV10, and not by the real crystal."}, {"methods": ["the dielectric response, on r²SCAN+D3"], "why": "Our set-up doesn't run it: A permittivity needs an insulator, and this crystal has no gap, or almost none. That goes by its ground state in r²SCAN+D3, and not by the real crystal."}, {"methods": ["the dielectric response, on r²SCAN+D4"], "why": "Our set-up doesn't run it: A permittivity needs an insulator, and this crystal has no gap, or almost none. That goes by its ground state in r²SCAN+D4, and not by the real crystal."}, {"methods": ["the dielectric response, on PBE"], "why": "Our set-up doesn't run it: A permittivity needs an insulator, and this crystal has no gap, or almost none. That goes by its ground state in PBE, and not by the real crystal."}, {"methods": ["the dielectric response, on PBE+D3"], "why": "Our set-up doesn't run it: A permittivity needs an insulator, and this crystal has no gap, or almost none. That goes by its ground state in PBE+D3, and not by the real crystal."}]}